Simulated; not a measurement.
{"formula": "Ag2CrO4", "space_group": "Pnma", "property": "cell", "units": {"volume": "Å³ per atom", "a": "Å", "b": "Å", "c": "Å"}, "notes": ["The measured volume is a single paper's, mostly at room temperature, and other papers' can differ from it by 1 or 2%.", "A calculated cell leaves out zero-point and thermal expansion, unless its method names them.", "The starting structure is a measured one from the Crystallography Open Database, with 28 atoms in the primitive cell.", "The ground states with a U are in PBE+U (U = 2.8 eV on Cr).", "A method without structure_from relaxed the crystal itself. Its time sums all of its runs on this crystal, with any search of magnetic orders. A method with structure_from starts from that ground state, whose runs its time leaves out, and so does one with relaxed_again_from, which then relaxes the crystal by its own method. Runs on elements and free atoms, which many crystals share, are mostly left out too. Machines differ, so like runs' times can differ severalfold. K-points are counted before symmetry."], "caution": "Some of these results are doubtful; see the notes after them.", "measured": [{"quantity": "volume", "value": 13.99, "conditions": "at an unlisted temperature", "source": "Hackert and Jacobson, Journal of Solid State Chemistry, 1971; COD 1509782"}, {"quantity": "a", "value": 10.063, "conditions": "at an unlisted temperature", "source": "Hackert and Jacobson, Journal of Solid State Chemistry, 1971; COD 1509782"}, {"quantity": "b", "value": 7.029, "conditions": "at an unlisted temperature", "source": "Hackert and Jacobson, Journal of Solid State Chemistry, 1971; COD 1509782"}, {"quantity": "c", "value": 5.54, "conditions": "at an unlisted temperature", "source": "Hackert and Jacobson, Journal of Solid State Chemistry, 1971; COD 1509782"}], "calculated": {"the local density approximation": [{"method": "LDA", "program": "our DFT code", "values": {"volume": 12.61, "a": 9.698, "b": 6.764, "c": 5.384}, "minus_measured": {"volume": -1.38, "a": -0.365, "b": -0.265, "c": -0.156}, "volume_above_measured_percent": -9.9, "vCPU_hours": 0.44, "longest_run": "Our DFT code, LDA single point (28 atoms, 36 k-points, spin-polarised, light settings): 54 s on 4 vCPUs (Intel Xeon)"}], "GGAs": [{"method": "AM05", "program": "VASP 6.6.1", "values": {"volume": 13.69, "a": 10.041, "b": 6.91, "c": 5.526}, "minus_measured": {"volume": -0.3, "a": -0.022, "b": -0.119, "c": -0.014}, "volume_above_measured_percent": -2.2}, {"method": "BLYP", "program": "our DFT code", "caution": "Some of these results are doubtful; see the notes after them.", "values": {"volume": 15.69}, "minus_measured": {"volume": 1.7}, "volume_above_measured_percent": 12.1, "vCPU_hours": 0.38, "longest_run": "Our DFT code, BLYP single point (28 atoms, 96 k-points): 43 s on 4 vCPUs (Intel Xeon)", "notes_on_the_results": {"notes": ["Its relaxation moved far from the starting structure, so its bonding may differ from the real crystal's."]}}, {"method": "PBE", "program": "VASP 6.6.1", "values": {"volume": 14.54, "a": 10.287, "b": 7.011, "c": 5.646}, "minus_measured": {"volume": 0.55, "a": 0.224, "b": -0.018, "c": 0.106}, "volume_above_measured_percent": 3.9}, {"method": "PBE", "program": "our DFT code", "values": {"volume": 14.54, "a": 10.286, "b": 7.006, "c": 5.651}, "minus_measured": {"volume": 0.55, "a": 0.223, "b": -0.023, "c": 0.111}, "volume_above_measured_percent": 3.9, "vCPU_hours": 0.27, "longest_run": "Our DFT code, PBE single point (28 atoms, 96 k-points): 40 s on 4 vCPUs (Intel Xeon)"}, {"method": "PBEsol", "program": "our DFT code", "values": {"volume": 13.35, "a": 9.916, "b": 6.873, "c": 5.483}, "minus_measured": {"volume": -0.64, "a": -0.147, "b": -0.156, "c": -0.057}, "volume_above_measured_percent": -4.6, "vCPU_hours": 0.27, "longest_run": "Our DFT code, PBEsol relaxation (28 atoms, 24 k-points, 7 steps): 45 s on 4 vCPUs (Intel Xeon)"}, {"method": "PBEsol", "program": "VASP 6.6.1", "values": {"volume": 13.36, "a": 9.912, "b": 6.874, "c": 5.489}, "minus_measured": {"volume": -0.63, "a": -0.151, "b": -0.155, "c": -0.051}, "volume_above_measured_percent": -4.6}, {"method": "revPBE", "program": "our DFT code", "caution": "Some of these results are doubtful; see the notes after them.", "values": {"volume": 23.94}, "minus_measured": {"volume": 9.95}, "volume_above_measured_percent": 71.0, "vCPU_hours": 1.2, "longest_run": "Our DFT code, revPBE relaxation (28 atoms, 24 k-points, 24 steps): 2.6 min on 4 vCPUs (Intel Xeon)", "notes_on_the_results": {"notes": ["Its relaxation moved far from the starting structure, so its bonding may differ from the real crystal's."]}}, {"method": "RPBE", "program": "our DFT code", "caution": "Some of these results are doubtful; see the notes after them.", "values": {"volume": 21.22}, "minus_measured": {"volume": 7.23}, "volume_above_measured_percent": 51.6, "vCPU_hours": 0.93, "longest_run": "Our DFT code, RPBE relaxation (28 atoms, 24 k-points, 16 steps): 2.4 min on 4 vCPUs (Intel Xeon)", "notes_on_the_results": {"notes": ["Its relaxation moved far from the starting structure, so its bonding may differ from the real crystal's."]}}], "GGAs with dispersion forces": [{"method": "BEEF-vdW", "program": "VASP 6.6.1", "values": {"volume": 15.18, "a": 10.371, "b": 7.104, "c": 5.771}, "minus_measured": {"volume": 1.19, "a": 0.308, "b": 0.075, "c": 0.231}, "volume_above_measured_percent": 8.5}, {"method": "optB86b-vdW", "program": "VASP 6.6.1", "values": {"volume": 13.71, "a": 9.981, "b": 6.931, "c": 5.547}, "minus_measured": {"volume": -0.28, "a": -0.082, "b": -0.098, "c": 0.007}, "volume_above_measured_percent": -2.1}, {"method": "optB88-vdW", "program": "VASP 6.6.1", "values": {"volume": 13.94, "a": 10.045, "b": 6.954, "c": 5.588}, "minus_measured": {"volume": -0.05, "a": -0.018, "b": -0.075, "c": 0.048}, "volume_above_measured_percent": -0.4}, {"method": "PBE+D3", "program": "our DFT code", "caution": "Some of these results are doubtful; see the notes after them.", "values": {"volume": 13.83, "a": 10.044, "b": 6.926, "c": 5.566}, "minus_measured": {"volume": -0.16, "a": -0.019, "b": -0.103, "c": 0.026}, "volume_above_measured_percent": -1.2, "vCPU_hours": 0.24, "longest_run": "Our DFT code, PBE+D3 single point with band energies (28 atoms, 24 k-points, bands at 31 k-points): 40 s on 4 vCPUs (Intel Xeon)"}, {"method": "rev-vdW-DF2", "program": "VASP 6.6.1", "values": {"volume": 13.8, "a": 10.009, "b": 6.933, "c": 5.568}, "minus_measured": {"volume": -0.19, "a": -0.054, "b": -0.096, "c": 0.028}, "volume_above_measured_percent": -1.4}, {"method": "revPBE+D3", "program": "our DFT code", "caution": "Some of these results are doubtful; see the notes after them.", "values": {"volume": 13.95, "a": 10.057, "b": 6.933, "c": 5.603}, "minus_measured": {"volume": -0.04, "a": -0.006, "b": -0.096, "c": 0.063}, "volume_above_measured_percent": -0.3, "vCPU_hours": 0.31, "longest_run": "Our DFT code, revPBE+D3 single point (28 atoms, 108 k-points): 45 s on 4 vCPUs (Intel Xeon)"}, {"method": "rVV10", "program": "VASP 6.6.1", "values": {"volume": 14.1, "a": 10.085, "b": 6.988, "c": 5.603}, "minus_measured": {"volume": 0.11, "a": 0.022, "b": -0.041, "c": 0.063}, "volume_above_measured_percent": 0.8}, {"method": "vdW-DF-cx", "program": "VASP 6.6.1", "values": {"volume": 13.47, "a": 9.915, "b": 6.907, "c": 5.508}, "minus_measured": {"volume": -0.52, "a": -0.148, "b": -0.122, "c": -0.032}, "volume_above_measured_percent": -3.7}, {"method": "vdW-DF2", "program": "VASP 6.6.1", "values": {"volume": 15.35, "a": 10.406, "b": 7.132, "c": 5.792}, "minus_measured": {"volume": 1.36, "a": 0.343, "b": 0.103, "c": 0.252}, "volume_above_measured_percent": 9.7}, {"method": "vdW-DF3-opt2", "program": "VASP 6.6.1", "values": {"volume": 13.68, "a": 9.972, "b": 6.919, "c": 5.551}, "minus_measured": {"volume": -0.31, "a": -0.091, "b": -0.11, "c": 0.011}, "volume_above_measured_percent": -2.3}], "meta-GGAs": [{"method": "LAK", "program": "VASP 6.6.1", "values": {"volume": 14.43, "a": 10.195, "b": 7.06, "c": 5.612}, "minus_measured": {"volume": 0.44, "a": 0.132, "b": 0.031, "c": 0.072}, "volume_above_measured_percent": 3.1}, {"method": "MS2", "program": "VASP 6.6.1", "values": {"volume": 13.66, "a": 10.002, "b": 6.952, "c": 5.501}, "minus_measured": {"volume": -0.33, "a": -0.061, "b": -0.077, "c": -0.039}, "volume_above_measured_percent": -2.4}, {"method": "revTPSS", "program": "VASP 6.6.1", "values": {"volume": 13.63, "a": 10.043, "b": 7.001, "c": 5.43}, "minus_measured": {"volume": -0.36, "a": -0.02, "b": -0.028, "c": -0.11}, "volume_above_measured_percent": -2.6}, {"method": "r²SCAN", "program": "our DFT code", "values": {"volume": 13.7, "a": 10.028, "b": 6.942, "c": 5.51}, "minus_measured": {"volume": -0.29, "a": -0.035, "b": -0.087, "c": -0.03}, "volume_above_measured_percent": -2.1, "vCPU_hours": 0.33, "longest_run": "Our DFT code, r²SCAN single point (28 atoms, 24 k-points, spin-polarised): 32 s on 4 vCPUs (AMD EPYC)"}, {"method": "r²SCAN", "program": "VASP 6.6.1", "values": {"volume": 13.69, "a": 10.025, "b": 6.945, "c": 5.507}, "minus_measured": {"volume": -0.3, "a": -0.038, "b": -0.084, "c": -0.033}, "volume_above_measured_percent": -2.2}, {"method": "r²SCAN", "program": "ABINIT 10.8.3", "values": {"volume": 13.65, "a": 10.002, "b": 6.94, "c": 5.505}, "minus_measured": {"volume": -0.34, "a": -0.061, "b": -0.089, "c": -0.035}, "volume_above_measured_percent": -2.5}, {"method": "r²SCAN+D3", "program": "our DFT code", "caution": "Some of these results are doubtful; see the notes after them.", "values": {"volume": 13.43, "a": 9.969, "b": 6.919, "c": 5.452}, "minus_measured": {"volume": -0.56, "a": -0.094, "b": -0.11, "c": -0.088}, "volume_above_measured_percent": -4.0, "vCPU_hours": 0.3, "longest_run": "Our DFT code, r²SCAN+D3 single point (28 atoms, 24 k-points, spin-polarised): 31 s on 4 vCPUs (AMD EPYC)"}, {"method": "r²SCAN+D4", "program": "our DFT code", "values": {"volume": 13.46, "a": 9.979, "b": 6.923, "c": 5.458}, "minus_measured": {"volume": -0.53, "a": -0.084, "b": -0.106, "c": -0.082}, "volume_above_measured_percent": -3.8, "vCPU_hours": 0.32, "longest_run": "Our DFT code, r²SCAN+D4 single point (28 atoms, 24 k-points, spin-polarised): 49 s on 4 vCPUs (Intel Xeon)"}, {"method": "r²SCAN+rVV10", "program": "our DFT code", "values": {"volume": 13.38, "a": 9.953, "b": 6.915, "c": 5.442}, "minus_measured": {"volume": -0.61, "a": -0.11, "b": -0.114, "c": -0.098}, "volume_above_measured_percent": -4.4, "vCPU_hours": 0.34, "longest_run": "Our DFT code, r²SCAN+rVV10 single point (28 atoms, 24 k-points, spin-polarised): 22 s on 16 vCPUs (Intel Xeon)"}, {"method": "SCAN", "program": "VASP 6.6.1", "values": {"volume": 13.57, "a": 9.987, "b": 6.916, "c": 5.501}, "minus_measured": {"volume": -0.42, "a": -0.076, "b": -0.113, "c": -0.039}, "volume_above_measured_percent": -3.1}], "functionals with a Hubbard U": [{"method": "PBE+U", "program": "our DFT code", "values": {"volume": 14.56, "a": 10.295, "b": 7.009, "c": 5.649}, "minus_measured": {"volume": 0.57, "a": 0.232, "b": -0.02, "c": 0.109}, "volume_above_measured_percent": 4.0, "vCPU_hours": 0.28, "longest_run": "Our DFT code, PBE+U single point (28 atoms, 96 k-points): 47 s on 4 vCPUs (Intel Xeon)"}], "hybrid functionals": [{"method": "B3LYP", "program": "our DFT code", "values": {"volume": 15.13, "a": 10.453, "b": 7.061, "c": 5.74}, "minus_measured": {"volume": 1.14, "a": 0.39, "b": 0.032, "c": 0.2}, "volume_above_measured_percent": 8.1, "vCPU_hours": 2.5, "longest_run": "Our DFT code, B3LYP single point (28 atoms, 18 k-points, spin-polarised): 3.8 min on 16 vCPUs (AMD EPYC)"}, {"method": "HSE06", "program": "our DFT code", "values": {"volume": 14.48, "a": 10.248, "b": 6.993, "c": 5.657}, "minus_measured": {"volume": 0.49, "a": 0.185, "b": -0.036, "c": 0.117}, "volume_above_measured_percent": 3.5, "vCPU_hours": 2.7, "longest_run": "Our DFT code, HSE06 single point (28 atoms, 18 k-points, spin-polarised): 4.1 min on 16 vCPUs (AMD EPYC)"}, {"method": "HSE06+D3", "program": "our DFT code", "caution": "Some of these results are doubtful; see the notes after them.", "values": {"volume": 13.72, "a": 10.053, "b": 6.909, "c": 5.532}, "minus_measured": {"volume": -0.27, "a": -0.01, "b": -0.12, "c": -0.008}, "volume_above_measured_percent": -1.9, "vCPU_hours": 2.2, "longest_run": "Our DFT code, HSE06+D3 single point (28 atoms, 18 k-points, spin-polarised): 3.5 min on 16 vCPUs (Intel Xeon)"}, {"method": "HSEsol", "program": "our DFT code", "values": {"volume": 13.56, "a": 10.007, "b": 6.881, "c": 5.514}, "minus_measured": {"volume": -0.43, "a": -0.056, "b": -0.148, "c": -0.026}, "volume_above_measured_percent": -3.1, "vCPU_hours": 5.8, "longest_run": "Our DFT code, HSEsol relaxation (28 atoms, 18 k-points, 5 steps): 4.9 min on 16 vCPUs (AMD EPYC)"}, {"method": "PBE0", "program": "our DFT code", "values": {"volume": 14.43, "a": 10.231, "b": 6.991, "c": 5.65}, "minus_measured": {"volume": 0.44, "a": 0.168, "b": -0.038, "c": 0.11}, "volume_above_measured_percent": 3.1, "vCPU_hours": 2.8, "longest_run": "Our DFT code, PBE0 single point (28 atoms, 18 k-points, spin-polarised): 5.0 min on 16 vCPUs (Intel Xeon)"}, {"method": "r²SCAN0", "program": "our DFT code", "values": {"volume": 13.89, "a": 10.106, "b": 6.96, "c": 5.529}, "minus_measured": {"volume": -0.1, "a": 0.043, "b": -0.069, "c": -0.011}, "volume_above_measured_percent": -0.8, "vCPU_hours": 2.9, "longest_run": "Our DFT code, r²SCAN0 single point (28 atoms, 18 k-points, spin-polarised): 4.0 min on 16 vCPUs (AMD EPYC)"}, {"method": "r²SCANh", "program": "our DFT code", "values": {"volume": 13.78, "a": 10.069, "b": 6.947, "c": 5.518}, "minus_measured": {"volume": -0.21, "a": 0.006, "b": -0.082, "c": -0.022}, "volume_above_measured_percent": -1.5, "vCPU_hours": 3.2, "longest_run": "Our DFT code, r²SCANh single point (28 atoms, 18 k-points, spin-polarised): 7.4 min on 16 vCPUs (Intel Xeon)"}]}, "without_a_value": [{"methods": ["r²SCAN-L in VASP"], "why": "Our set-up doesn't run it."}, {"methods": ["OFR2 in VASP"], "why": "Our set-up doesn't run it."}], "notes_on_the_results": {"notes_on_several_methods": [{"methods": ["PBE+D3", "revPBE+D3", "r²SCAN+D3", "HSE06+D3"], "note": "D3's coefficients change steeply with this crystal's size, which may have given it a false cell, energy, modulus or magnetic order."}]}}